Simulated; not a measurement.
{"formula": "LiCuVO4", "space_group": "Imma", "property": "cell", "units": {"volume": "Å³ per atom", "a": "Å", "b": "Å", "c": "Å"}, "notes": ["The measured volume is a single paper's, mostly at room temperature, and other papers' can differ from it by 1 or 2%.", "A calculated cell leaves out zero-point and thermal expansion, unless its method names them.", "The starting structure is a measured one from the Crystallography Open Database, with 14 atoms in the primitive cell.", "The ground states with a U are in r²SCAN+U (U = 3 eV on Cu and 1 eV on V) and PBE+U (U = 2.4 eV on V).", "Each ground state has the lowest of a few collinear magnetic orders, which needn't be the real crystal's.", "A method without structure_from relaxed the crystal itself. Its time sums all of its runs on this crystal, with any search of magnetic orders. A method with structure_from starts from that ground state, whose runs its time leaves out, and so does one with relaxed_again_from, which then relaxes the crystal by its own method. Runs on elements and free atoms, which many crystals share, are mostly left out too. Machines differ, so like runs' times can differ severalfold. K-points are counted before symmetry."], "measured": [{"quantity": "volume", "value": 10.29, "conditions": "at an unlisted temperature", "source": "Acta Crystallographica C 45, 1205, 1989; COD 1000251"}, {"quantity": "a", "value": 5.662, "conditions": "at an unlisted temperature", "source": "Acta Crystallographica C 45, 1205, 1989; COD 1000251"}, {"quantity": "b", "value": 5.809, "conditions": "at an unlisted temperature", "source": "Acta Crystallographica C 45, 1205, 1989; COD 1000251"}, {"quantity": "c", "value": 8.758, "conditions": "at an unlisted temperature", "source": "Acta Crystallographica C 45, 1205, 1989; COD 1000251"}], "calculated": {"the local density approximation": [{"method": "LDA", "program": "dft", "values": {"volume": 9.59, "a": 5.586, "b": 5.645, "c": 8.517}, "minus_measured": {"volume": -0.7, "a": -0.076, "b": -0.164, "c": -0.241}, "volume_above_measured_percent": -6.8, "magnetic_order": "antiferromagnetic", "vCPU_hours": 2.1, "longest_run": "LDA single point (28 atoms, 500 k-points, spin-polarised): 1.9 min on 16 vCPUs (Intel Xeon)"}], "GGAs": [{"method": "BLYP", "program": "dft", "caution": "Some of these results are doubtful; see the notes after them.", "values": {"volume": 12.74}, "minus_measured": {"volume": 2.45}, "volume_above_measured_percent": 23.8, "magnetic_order": "antiferromagnetic", "vCPU_hours": 1.7, "longest_run": "BLYP single point with band energies (28 atoms, 128 k-points, bands at 141 k-points, spin-polarised): 77 s on 16 vCPUs (AMD EPYC)", "notes_on_the_results": {"notes": ["Its relaxation moved far from the starting structure, so its bonding may differ from the real crystal's."]}}, {"method": "PBE", "program": "dft", "values": {"volume": 10.73, "a": 5.662, "b": 5.762, "c": 9.212}, "minus_measured": {"volume": 0.44, "a": 0.0, "b": -0.047, "c": 0.454}, "volume_above_measured_percent": 4.3, "magnetic_order": "antiferromagnetic", "vCPU_hours": 0.97, "longest_run": "PBE single point (28 atoms, 54 k-points, spin-polarised, light settings): 46 s on 4 vCPUs (AMD EPYC)"}, {"method": "PBEsol", "program": "dft", "values": {"volume": 10.08, "a": 5.624, "b": 5.717, "c": 8.78}, "minus_measured": {"volume": -0.21, "a": -0.038, "b": -0.092, "c": 0.022}, "volume_above_measured_percent": -2.0, "magnetic_order": "antiferromagnetic", "vCPU_hours": 0.88, "longest_run": "PBEsol single point with band energies (28 atoms, 192 k-points, bands at 131 k-points, spin-polarised): 52 s on 16 vCPUs (AMD EPYC)"}, {"method": "revPBE", "program": "dft", "caution": "Some of these results are doubtful; see the notes after them.", "values": {"volume": 12.78}, "minus_measured": {"volume": 2.49}, "volume_above_measured_percent": 24.2, "magnetic_order": "antiferromagnetic", "vCPU_hours": 1.9, "longest_run": "revPBE single point with band energies (28 atoms, 128 k-points, bands at 141 k-points, spin-polarised): 76 s on 16 vCPUs (AMD EPYC)", "notes_on_the_results": {"notes": ["Its relaxation moved far from the starting structure, so its bonding may differ from the real crystal's."]}}, {"method": "RPBE", "program": "dft", "caution": "Some of these results are doubtful; see the notes after them.", "values": {"volume": 13.28}, "minus_measured": {"volume": 2.99}, "volume_above_measured_percent": 29.1, "magnetic_order": "antiferromagnetic", "vCPU_hours": 2.0, "longest_run": "RPBE single point with band energies (28 atoms, 128 k-points, bands at 109 k-points, spin-polarised): 3.3 min on 16 vCPUs (Intel Xeon)", "notes_on_the_results": {"notes": ["Its relaxation moved far from the starting structure, so its bonding may differ from the real crystal's."]}}], "GGAs with dispersion forces": [{"method": "PBE+D3", "program": "dft", "values": {"volume": 10.21, "a": 5.656, "b": 5.749, "c": 8.792}, "minus_measured": {"volume": -0.08, "a": -0.006, "b": -0.06, "c": 0.034}, "volume_above_measured_percent": -0.8, "magnetic_order": "antiferromagnetic", "vCPU_hours": 0.99, "longest_run": "PBE+D3 single point (28 atoms, 54 k-points, spin-polarised, light settings): 44 s on 4 vCPUs (AMD EPYC)"}, {"method": "revPBE+D3", "program": "dft", "values": {"volume": 10.17, "a": 5.664, "b": 5.757, "c": 8.731}, "minus_measured": {"volume": -0.12, "a": 0.002, "b": -0.052, "c": -0.027}, "volume_above_measured_percent": -1.2, "magnetic_order": "antiferromagnetic", "vCPU_hours": 0.98, "longest_run": "revPBE+D3 single point with band energies (28 atoms, 192 k-points, bands at 132 k-points, spin-polarised): 54 s on 16 vCPUs (AMD EPYC)"}], "meta-GGAs": [{"method": "r²SCAN", "program": "dft", "values": {"volume": 10.13, "a": 5.638, "b": 5.739, "c": 8.764}, "minus_measured": {"volume": -0.16, "a": -0.024, "b": -0.07, "c": 0.006}, "volume_above_measured_percent": -1.6, "magnetic_order": "antiferromagnetic", "vCPU_hours": 1.2, "longest_run": "r²SCAN single point with band energies (28 atoms, 192 k-points, bands at 80 k-points, spin-polarised): 53 s on 16 vCPUs (AMD EPYC)"}, {"method": "r²SCAN+D3", "program": "dft", "values": {"volume": 9.95, "a": 5.629, "b": 5.724, "c": 8.646}, "minus_measured": {"volume": -0.34, "a": -0.033, "b": -0.085, "c": -0.112}, "volume_above_measured_percent": -3.3, "magnetic_order": "antiferromagnetic", "vCPU_hours": 1.1, "longest_run": "r²SCAN+D3 single point with band energies (28 atoms, 192 k-points, bands at 154 k-points, spin-polarised): 64 s on 16 vCPUs (AMD EPYC)"}, {"method": "r²SCAN+D4", "program": "dft", "values": {"volume": 10.02, "a": 5.63, "b": 5.728, "c": 8.695}, "minus_measured": {"volume": -0.27, "a": -0.032, "b": -0.081, "c": -0.063}, "volume_above_measured_percent": -2.6, "magnetic_order": "antiferromagnetic", "vCPU_hours": 1.1, "longest_run": "r²SCAN+D4 single point with band energies (28 atoms, 192 k-points, bands at 80 k-points, spin-polarised): 37 s on 16 vCPUs (AMD EPYC)"}, {"method": "r²SCAN+rVV10", "program": "dft", "values": {"volume": 9.98, "a": 5.63, "b": 5.727, "c": 8.666}, "minus_measured": {"volume": -0.31, "a": -0.032, "b": -0.082, "c": -0.092}, "volume_above_measured_percent": -3.0, "magnetic_order": "antiferromagnetic", "vCPU_hours": 1.4, "longest_run": "r²SCAN+rVV10 single point with band energies (28 atoms, 192 k-points, bands at 154 k-points, spin-polarised): 68 s on 16 vCPUs (AMD EPYC)"}], "functionals with a Hubbard U": [{"method": "PBE+U", "program": "dft", "values": {"volume": 10.76, "a": 5.665, "b": 5.761, "c": 9.228}, "minus_measured": {"volume": 0.47, "a": 0.003, "b": -0.048, "c": 0.47}, "volume_above_measured_percent": 4.6, "magnetic_order": "antiferromagnetic", "vCPU_hours": 1.2, "longest_run": "PBE+U single point with band energies (28 atoms, 128 k-points, bands at 132 k-points, spin-polarised): 59 s on 16 vCPUs (AMD EPYC)"}, {"method": "r²SCAN+U", "program": "dft", "values": {"volume": 10.15, "a": 5.647, "b": 5.76, "c": 8.74}, "minus_measured": {"volume": -0.14, "a": -0.015, "b": -0.049, "c": -0.018}, "volume_above_measured_percent": -1.3, "magnetic_order": "antiferromagnetic", "vCPU_hours": 1.6, "longest_run": "r²SCAN+U single point with band energies (28 atoms, 160 k-points, bands at 80 k-points, spin-polarised): 98 s on 16 vCPUs (AMD EPYC)"}], "hybrid functionals": [{"method": "B3LYP", "program": "dft", "values": {"volume": 10.78, "a": 5.629, "b": 5.735, "c": 9.351}, "minus_measured": {"volume": 0.49, "a": -0.033, "b": -0.074, "c": 0.593}, "volume_above_measured_percent": 4.8, "magnetic_order": "antiferromagnetic, undecided", "vCPU_hours": 7.2, "longest_run": "B3LYP relaxation (28 atoms, 32 k-points, spin-polarised, 8 steps): 8.1 min on 16 vCPUs (Intel Xeon)"}, {"method": "HSE06", "program": "dft", "values": {"volume": 10.28, "a": 5.617, "b": 5.751, "c": 8.906}, "minus_measured": {"volume": -0.01, "a": -0.045, "b": -0.058, "c": 0.148}, "volume_above_measured_percent": -0.1, "magnetic_order": "antiferromagnetic, undecided", "vCPU_hours": 6.5, "longest_run": "HSE06 single point (28 atoms, 32 k-points, spin-polarised): 8.1 min on 16 vCPUs (Intel Xeon)"}, {"method": "HSE06+D3", "program": "dft", "values": {"volume": 9.83, "a": 5.594, "b": 5.717, "c": 8.605}, "minus_measured": {"volume": -0.46, "a": -0.068, "b": -0.092, "c": -0.153}, "volume_above_measured_percent": -4.5, "magnetic_order": "antiferromagnetic, undecided", "vCPU_hours": 4.9, "longest_run": "HSE06+D3 single point (28 atoms, 32 k-points, spin-polarised): 4.0 min on 16 vCPUs (AMD EPYC)"}, {"method": "HSEsol", "program": "dft", "values": {"volume": 9.89, "a": 5.582, "b": 5.709, "c": 8.688}, "minus_measured": {"volume": -0.4, "a": -0.08, "b": -0.1, "c": -0.07}, "volume_above_measured_percent": -3.9, "magnetic_order": "antiferromagnetic, undecided", "vCPU_hours": 15, "longest_run": "HSEsol relaxation (28 atoms, 32 k-points, spin-polarised, 6 steps): 27 min on 16 vCPUs (Intel Xeon)"}, {"method": "PBE0", "program": "dft", "values": {"volume": 10.25, "a": 5.616, "b": 5.753, "c": 8.886}, "minus_measured": {"volume": -0.04, "a": -0.046, "b": -0.056, "c": 0.128}, "volume_above_measured_percent": -0.3, "magnetic_order": "antiferromagnetic, undecided", "vCPU_hours": 7.0, "longest_run": "PBE0 single point (28 atoms, 32 k-points, spin-polarised): 8.2 min on 16 vCPUs (Intel Xeon)"}, {"method": "r²SCAN0", "program": "dft", "values": {"volume": 9.96, "a": 5.602, "b": 5.734, "c": 8.683}, "minus_measured": {"volume": -0.33, "a": -0.06, "b": -0.075, "c": -0.075}, "volume_above_measured_percent": -3.2, "magnetic_order": "ferromagnetic", "vCPU_hours": 4.7, "longest_run": "r²SCAN0 single point (28 atoms, 32 k-points, spin-polarised): 4.2 min on 16 vCPUs (AMD EPYC)"}, {"method": "r²SCANh", "program": "dft", "values": {"volume": 10.07, "a": 5.618, "b": 5.734, "c": 8.753}, "minus_measured": {"volume": -0.22, "a": -0.044, "b": -0.075, "c": -0.005}, "volume_above_measured_percent": -2.1, "magnetic_order": "antiferromagnetic, undecided", "vCPU_hours": 5.5, "longest_run": "r²SCANh relaxation (28 atoms, 32 k-points, spin-polarised, 5 steps): 4.8 min on 16 vCPUs (Intel Xeon)"}]}}